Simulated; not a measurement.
{"formula": "RbBr", "space_group": "Fm-3m", "property": "heat capacity and entropy", "units": {"heat capacity": "J/(K·mol of atoms)", "standard entropy": "J/(K·mol of atoms)"}, "notes": ["A measured heat capacity is at constant pressure, and so tends to lie above one at constant volume. It also includes any share of the spins and of the conduction electrons.", "A measured entropy includes any share of the spins and of the conduction electrons, and what expansion adds, which a value at a fixed volume leaves out.", "The starting structure is a measured one from the Crystallography Open Database, with 2 atoms in the primitive cell.", "A method without structure_from relaxed the crystal itself. Its time sums all of its runs on this crystal, with any search of magnetic orders. A method with structure_from starts from that ground state, whose runs its time leaves out, and so does one with relaxed_again_from, which then relaxes the crystal by its own method. Runs on elements and free atoms, which many crystals share, are mostly left out too. Machines differ, so like runs' times can differ severalfold. K-points are counted before symmetry."], "measured": [{"quantity": "heat capacity", "value": 26.4, "conditions": "at 298 K", "source": "quoted by the CRC Handbook of Chemistry and Physics, 2000"}, {"quantity": "standard entropy", "value": 55, "conditions": "at 298 K", "source": "quoted by the CRC Handbook of Chemistry and Physics, 2000"}], "calculated": {"learned potentials": [{"method": "PET-MAD", "program": "the learned potential PET-MAD", "relaxed_again_from": "r²SCAN+rVV10", "calculation": "harmonic phonons in a learned potential", "qualified_as": {"heat capacity": "harmonic, at constant volume, on a structure that the potential relaxed and DFT didn't, at 298 K", "standard entropy": "harmonic, on a structure that the potential relaxed and DFT didn't, at 298 K"}, "values": {"heat capacity": 24.7, "standard entropy": 53.7}, "minus_measured": {"heat capacity": -1.7, "standard entropy": -1.3}, "vCPU_hours": 0.022, "longest_run": "phonopy, phonon spectrum and thermal properties from given force constants (2 atoms): 2 s on 4 vCPUs (AMD EPYC)"}, {"method": "PET-MAD, quasi-harmonic to first order, at constant pressure, on a structure that the potential relaxed and DFT didn't, at 300 K", "program": "the learned potential PET-MAD", "relaxed_again_from": "r²SCAN+rVV10", "calculation": "quasi-harmonic phonons in a learned potential", "values": {"heat capacity": 25.5}, "minus_measured": {"heat capacity": -0.9}, "vCPU_hours": 0.04, "longest_run": "The learned potential PET-MAD, relaxation, and quasi-harmonic phonons in supercells (2-atom unit cell): 26 s on 4 vCPUs (AMD EPYC)"}, {"method": "PET-OMAD", "program": "the learned potential PET-OMAD", "relaxed_again_from": "r²SCAN+rVV10", "calculation": "harmonic phonons in a learned potential", "qualified_as": {"heat capacity": "harmonic, at constant volume, on a structure that the potential relaxed and DFT didn't, at 298 K", "standard entropy": "harmonic, on a structure that the potential relaxed and DFT didn't, at 298 K"}, "values": {"heat capacity": 24.7, "standard entropy": 54.8}, "minus_measured": {"heat capacity": -1.7, "standard entropy": -0.2}, "vCPU_hours": 0.022, "longest_run": "phonopy, phonon spectrum and thermal properties from given force constants (2 atoms): 2 s on 4 vCPUs (AMD EPYC)"}, {"method": "PET-OMAD, quasi-harmonic to first order, at constant pressure, on a structure that the potential relaxed and DFT didn't, at 300 K", "program": "the learned potential PET-OMAD", "relaxed_again_from": "r²SCAN+rVV10", "calculation": "quasi-harmonic phonons in a learned potential", "values": {"heat capacity": 26.1}, "minus_measured": {"heat capacity": -0.3}, "vCPU_hours": 0.033, "longest_run": "The learned potential PET-OMAD, relaxation, and quasi-harmonic phonons in supercells (2-atom unit cell): 21 s on 4 vCPUs (AMD EPYC)"}, {"method": "PET-OMat", "program": "the learned potential PET-OMat", "relaxed_again_from": "r²SCAN+rVV10", "calculation": "harmonic phonons in a learned potential", "qualified_as": {"heat capacity": "harmonic, at constant volume, on a structure that the potential relaxed and DFT didn't, at 298 K", "standard entropy": "harmonic, on a structure that the potential relaxed and DFT didn't, at 298 K"}, "values": {"heat capacity": 24.7, "standard entropy": 56.1}, "minus_measured": {"heat capacity": -1.7, "standard entropy": 1.1}, "vCPU_hours": 0.024, "longest_run": "phonopy, phonon spectrum and thermal properties from given force constants (2 atoms): 2 s on 4 vCPUs (AMD EPYC)"}, {"method": "PET-OMat, quasi-harmonic to first order, at constant pressure, on a structure that the potential relaxed and DFT didn't, at 300 K", "program": "the learned potential PET-OMat", "relaxed_again_from": "r²SCAN+rVV10", "calculation": "quasi-harmonic phonons in a learned potential", "values": {"heat capacity": 26.4}, "minus_measured": {"heat capacity": 0.0}, "vCPU_hours": 0.038, "longest_run": "The learned potential PET-OMat, relaxation, and quasi-harmonic phonons in supercells (2-atom unit cell): 24 s on 4 vCPUs (AMD EPYC)"}], "GGAs": [{"method": "PBEsol, quasi-harmonic to first order, at constant pressure, with the electrons' part, if any, at 300 K, on the crystal relaxed again in that", "program": "The DFT code; the learned potential PET-OMAD; the learned potential PET-MAD; the learned potential PET-OMat", "relaxed_again_from": "r²SCAN+rVV10", "calculation": "quasi-harmonic phonons", "notes": ["Learned potentials only chose its wavevectors and screened its stability."], "values": {"heat capacity": 26.1}, "minus_measured": {"heat capacity": -0.3}, "vCPU_hours": 0.38, "longest_run": "PBEsol single point (12 atoms, 24 k-points, 528 eV cutoff): 11 s on 4 vCPUs (Intel Xeon)"}], "meta-GGAs": [{"method": "r²SCAN+rVV10, quasi-harmonic to first order, at constant pressure, with the electrons' part, if any, at 300 K", "program": "The DFT code; the learned potential PET-OMAD; the learned potential PET-MAD; the learned potential PET-OMat", "structure_from": "r²SCAN+rVV10", "calculation": "quasi-harmonic phonons", "notes": ["Learned potentials only chose its wavevectors and screened its stability."], "values": {"heat capacity": 25.6}, "minus_measured": {"heat capacity": -0.8}, "vCPU_hours": 7.6, "longest_run": "r²SCAN+rVV10 single point (12 atoms, 3×3×3 k-mesh): 6.6 min on 4 vCPUs (Intel Xeon)"}]}}